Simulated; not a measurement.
{"formula": "Pb", "space_group": "Fm-3m", "property": "stiffness", "units": {"bulk modulus": "GPa", "isotropic shear modulus": "GPa", "elastic constant C₁₁": "GPa", "elastic constant C₁₂": "GPa", "elastic constant C₄₄": "GPa"}, "notes": ["Crystals usually soften as they warm, so a modulus that is measured at room temperature tends to lie below the true one at 0 K.", "The starting structure is a measured one from the Crystallography Open Database, with 1 atom in the primitive cell.", "A method without structure_from relaxed the crystal itself. Its time sums all of its runs on this crystal, with any search of magnetic orders. A method with structure_from starts from that ground state, whose runs its time leaves out, and so does one with relaxed_again_from, which then relaxes the crystal by its own method. Runs on elements and free atoms, which many crystals share, are mostly left out too. Machines differ, so like runs' times can differ severalfold. K-points are counted before symmetry."], "notes_on_several_methods": [{"methods": ["B3LYP", "HSEsol", "PBE0", "r²SCANh"], "note": "Those differ slightly, which adds to the error of any difference between the runs, and can by itself fail a check."}], "caution": "Some of these results are doubtful; see the notes after them.", "measured": [{"quantity": "bulk modulus", "value": 44.7, "source": "quoted by Burakovsky et al., arXiv:cond-mat/0004011, 2000"}, {"quantity": "isotropic shear modulus", "value": 11.3, "conditions": "the geometric mean of Voigt's and Reuss's estimates, extrapolated to 0 K, by ultrasonic pulse echo, on single crystals", "source": "assessed by Mizzi et al., arXiv:2412.07857, 2024"}, {"quantity": "elastic constant C₁₁", "value": 49.5, "conditions": "at room temperature, on a single crystal", "source": "quoted by Yousefpour and Bhattacharya, arXiv:2612.09144, 2026"}, {"quantity": "elastic constant C₁₂", "value": 42.3, "conditions": "at room temperature, on a single crystal", "source": "quoted by Yousefpour and Bhattacharya, arXiv:2612.09144, 2026"}, {"quantity": "elastic constant C₄₄", "value": 14.9, "conditions": "at room temperature, on a single crystal", "source": "quoted by Yousefpour and Bhattacharya, arXiv:2612.09144, 2026"}], "calculated": {"learned potentials": [{"method": "PET-MAD, Reuss's bound at 300 K, on a structure that the potential relaxed and DFT didn't", "program": "the learned potential PET-MAD", "relaxed_again_from": "r²SCAN", "calculation": "quasi-harmonic phonons in a learned potential", "values": {"bulk modulus": 41.7}, "details": {"bulk modulus": "and 45.6 at 0 K without vibrations"}, "minus_measured": {"bulk modulus": -3.0}, "vCPU_hours": 0.041, "longest_run": "The learned potential PET-MAD, relaxation, and quasi-harmonic phonons in supercells (1-atom unit cell): 24 s on 4 vCPUs (AMD EPYC)"}, {"method": "PET-OMAD, Reuss's bound at 300 K, on a structure that the potential relaxed and DFT didn't", "program": "the learned potential PET-OMAD", "relaxed_again_from": "r²SCAN", "calculation": "quasi-harmonic phonons in a learned potential", "values": {"bulk modulus": 34.6}, "details": {"bulk modulus": "and 39.1 at 0 K without vibrations"}, "minus_measured": {"bulk modulus": -10.1}, "vCPU_hours": 0.033, "longest_run": "The learned potential PET-OMAD, relaxation, and quasi-harmonic phonons in supercells (1-atom unit cell): 20 s on 4 vCPUs (AMD EPYC)"}, {"method": "PET-OMat, Reuss's bound at 300 K, on a structure that the potential relaxed and DFT didn't", "program": "the learned potential PET-OMat", "relaxed_again_from": "r²SCAN", "calculation": "quasi-harmonic phonons in a learned potential", "values": {"bulk modulus": 40.6}, "details": {"bulk modulus": "and 40.7 at 0 K without vibrations"}, "minus_measured": {"bulk modulus": -4.1}, "vCPU_hours": 0.033, "longest_run": "The learned potential PET-OMat, relaxation, and quasi-harmonic phonons in supercells (1-atom unit cell): 20 s on 4 vCPUs (AMD EPYC)"}], "the local density approximation": [{"method": "LDA", "program": "our DFT code", "structure_from": "LDA", "calculation": "small strains", "values": {"bulk modulus": 52.4, "isotropic shear modulus": 13.1, "elastic constant C₁₁": 61.1, "elastic constant C₁₂": 48.0, "elastic constant C₄₄": 20.8}, "minus_measured": {"bulk modulus": 7.7, "isotropic shear modulus": 1.8, "elastic constant C₁₁": 11.6, "elastic constant C₁₂": 5.7, "elastic constant C₄₄": 5.9}, "vCPU_hours": 0.019, "longest_run": "Our DFT code, LDA relaxation in a fixed cell for the elastic constants (1 atom, 24×24×24 k-mesh, 1 step): 9 s on 4 vCPUs (AMD EPYC)"}], "GGAs": [{"method": "AM05", "program": "VASP 6.6.1", "structure_from": "AM05", "calculation": "small strains", "values": {"bulk modulus": 45.4, "isotropic shear modulus": 12.7, "elastic constant C₁₁": 54.0, "elastic constant C₁₂": 41.1, "elastic constant C₄₄": 20.1}, "minus_measured": {"bulk modulus": 0.7, "isotropic shear modulus": 1.4, "elastic constant C₁₁": 4.5, "elastic constant C₁₂": -1.2, "elastic constant C₄₄": 5.2}}, {"method": "BLYP", "program": "our DFT code", "structure_from": "BLYP", "calculation": "small strains", "values": {"bulk modulus": 31.7, "isotropic shear modulus": 8.02, "elastic constant C₁₁": 38.1, "elastic constant C₁₂": 28.4, "elastic constant C₄₄": 11.2}, "minus_measured": {"bulk modulus": -13.0, "isotropic shear modulus": -3.28, "elastic constant C₁₁": -11.4, "elastic constant C₁₂": -13.9, "elastic constant C₄₄": -3.7}, "vCPU_hours": 0.029, "longest_run": "Our DFT code, BLYP relaxation in a fixed cell for the elastic constants (1 atom, 22×22×22 k-mesh, 1 step): 19 s on 4 vCPUs (Intel Xeon)"}, {"method": "PBE", "program": "our DFT code", "structure_from": "PBE", "calculation": "small strains", "values": {"bulk modulus": 39.8, "isotropic shear modulus": 11.1, "elastic constant C₁₁": 47.7, "elastic constant C₁₂": 35.9, "elastic constant C₄₄": 16.8}, "minus_measured": {"bulk modulus": -4.9, "isotropic shear modulus": -0.2, "elastic constant C₁₁": -1.8, "elastic constant C₁₂": -6.4, "elastic constant C₄₄": 1.9}, "vCPU_hours": 0.026, "longest_run": "Our DFT code, PBE relaxation in a fixed cell for the elastic constants (1 atom, 23×23×23 k-mesh, 1 step): 17 s on 4 vCPUs (Intel Xeon)"}, {"method": "PBEsol", "program": "our DFT code", "structure_from": "PBEsol", "calculation": "small strains", "values": {"bulk modulus": 47.5, "isotropic shear modulus": 12.6, "elastic constant C₁₁": 55.9, "elastic constant C₁₂": 43.3, "elastic constant C₄₄": 19.9}, "minus_measured": {"bulk modulus": 2.8, "isotropic shear modulus": 1.3, "elastic constant C₁₁": 6.4, "elastic constant C₁₂": 1.0, "elastic constant C₄₄": 5.0}, "vCPU_hours": 0.013, "longest_run": "Our DFT code, PBEsol relaxation in a fixed cell for the elastic constants (1 atom, 23×23×23 k-mesh, 1 step): 6 s on 4 vCPUs (AMD EPYC)"}, {"method": "PBEsol, Reuss's bound at 300 K, on the crystal relaxed again in that", "program": "Our DFT code; the learned potential PET-OMAD; the learned potential PET-MAD; the learned potential PET-OMat", "relaxed_again_from": "r²SCAN", "calculation": "quasi-harmonic phonons", "notes": ["Learned potentials only chose its wavevectors and screened its stability."], "values": {"bulk modulus": 43.4}, "details": {"bulk modulus": "and 47.5 at 0 K without vibrations"}, "minus_measured": {"bulk modulus": -1.3}, "vCPU_hours": 0.25, "longest_run": "Our DFT code, PBEsol single point (6 atoms, 180 k-points): 19 s on 4 vCPUs (Intel Xeon)"}, {"method": "revPBE", "program": "our DFT code", "structure_from": "revPBE", "calculation": "small strains", "values": {"bulk modulus": 36.2, "isotropic shear modulus": 10.5, "elastic constant C₁₁": 43.9, "elastic constant C₁₂": 32.4, "elastic constant C₄₄": 15.7}, "minus_measured": {"bulk modulus": -8.5, "isotropic shear modulus": -0.8, "elastic constant C₁₁": -5.6, "elastic constant C₁₂": -9.9, "elastic constant C₄₄": 0.8}, "vCPU_hours": 0.019, "longest_run": "Our DFT code, revPBE relaxation in a fixed cell for the elastic constants (1 atom, 23×23×23 k-mesh, 1 step): 11 s on 4 vCPUs (Intel Xeon)"}, {"method": "RPBE", "program": "our DFT code", "structure_from": "RPBE", "calculation": "small strains", "values": {"bulk modulus": 34.8, "isotropic shear modulus": 10.3, "elastic constant C₁₁": 42.4, "elastic constant C₁₂": 31.0, "elastic constant C₄₄": 15.2}, "minus_measured": {"bulk modulus": -9.9, "isotropic shear modulus": -1.0, "elastic constant C₁₁": -7.1, "elastic constant C₁₂": -11.3, "elastic constant C₄₄": 0.3}, "vCPU_hours": 0.027, "longest_run": "Our DFT code, RPBE relaxation in a fixed cell for the elastic constants (1 atom, 23×23×23 k-mesh, 1 step): 12 s on 4 vCPUs (Intel Xeon)"}], "GGAs with dispersion forces": [{"method": "BEEF-vdW", "program": "VASP 6.6.1", "structure_from": "BEEF-vdW", "calculation": "small strains", "values": {"bulk modulus": 36.0, "isotropic shear modulus": 11.0, "elastic constant C₁₁": 43.8, "elastic constant C₁₂": 32.0, "elastic constant C₄₄": 16.8}, "minus_measured": {"bulk modulus": -8.7, "isotropic shear modulus": -0.3, "elastic constant C₁₁": -5.7, "elastic constant C₁₂": -10.3, "elastic constant C₄₄": 1.9}}, {"method": "optB86b-vdW", "program": "VASP 6.6.1", "structure_from": "optB86b-vdW", "calculation": "small strains", "values": {"bulk modulus": 44.7, "isotropic shear modulus": 12.3, "elastic constant C₁₁": 52.9, "elastic constant C₁₂": 40.6, "elastic constant C₄₄": 19.6}, "minus_measured": {"bulk modulus": 0.0, "isotropic shear modulus": 1.0, "elastic constant C₁₁": 3.4, "elastic constant C₁₂": -1.7, "elastic constant C₄₄": 4.7}}, {"method": "optB88-vdW", "program": "VASP 6.6.1", "structure_from": "optB88-vdW", "calculation": "small strains", "values": {"bulk modulus": 42.2, "isotropic shear modulus": 11.3, "elastic constant C₁₁": 49.9, "elastic constant C₁₂": 38.4, "elastic constant C₄₄": 17.7}, "minus_measured": {"bulk modulus": -2.5, "isotropic shear modulus": 0.0, "elastic constant C₁₁": 0.4, "elastic constant C₁₂": -3.9, "elastic constant C₄₄": 2.8}}, {"method": "PBE+D3", "program": "our DFT code", "structure_from": "PBE+D3", "calculation": "small strains", "values": {"bulk modulus": 45.2, "isotropic shear modulus": 12.9, "elastic constant C₁₁": 53.8, "elastic constant C₁₂": 40.9, "elastic constant C₄₄": 20.3}, "minus_measured": {"bulk modulus": 0.5, "isotropic shear modulus": 1.6, "elastic constant C₁₁": 4.3, "elastic constant C₁₂": -1.4, "elastic constant C₄₄": 5.4}, "vCPU_hours": 0.014, "longest_run": "Our DFT code, PBE+D3 relaxation in a fixed cell for the elastic constants (1 atom, 23×23×23 k-mesh, 1 step): 7 s on 4 vCPUs (AMD EPYC)"}, {"method": "rev-vdW-DF2", "program": "VASP 6.6.1", "structure_from": "rev-vdW-DF2", "calculation": "small strains", "values": {"bulk modulus": 43.1, "isotropic shear modulus": 11.9, "elastic constant C₁₁": 51.1, "elastic constant C₁₂": 39.1, "elastic constant C₄₄": 18.8}, "minus_measured": {"bulk modulus": -1.6, "isotropic shear modulus": 0.6, "elastic constant C₁₁": 1.6, "elastic constant C₁₂": -3.2, "elastic constant C₄₄": 3.9}}, {"method": "revPBE+D3", "program": "our DFT code", "structure_from": "revPBE+D3", "calculation": "small strains", "values": {"bulk modulus": 45.9, "isotropic shear modulus": 13.9, "elastic constant C₁₁": 55.3, "elastic constant C₁₂": 41.3, "elastic constant C₄₄": 21.9}, "minus_measured": {"bulk modulus": 1.2, "isotropic shear modulus": 2.6, "elastic constant C₁₁": 5.8, "elastic constant C₁₂": -1.0, "elastic constant C₄₄": 7.0}, "vCPU_hours": 0.028, "longest_run": "Our DFT code, revPBE+D3 relaxation in a fixed cell for the elastic constants (1 atom, 23×23×23 k-mesh, 1 step): 13 s on 4 vCPUs (Intel Xeon)"}, {"method": "rVV10", "program": "VASP 6.6.1", "structure_from": "rVV10", "calculation": "small strains", "values": {"bulk modulus": 41.2, "isotropic shear modulus": 11.2, "elastic constant C₁₁": 48.9, "elastic constant C₁₂": 37.4, "elastic constant C₄₄": 17.4}, "minus_measured": {"bulk modulus": -3.5, "isotropic shear modulus": -0.1, "elastic constant C₁₁": -0.6, "elastic constant C₁₂": -4.9, "elastic constant C₄₄": 2.5}}, {"method": "vdW-DF-cx", "program": "VASP 6.6.1", "structure_from": "vdW-DF-cx", "calculation": "small strains", "values": {"bulk modulus": 47.4, "isotropic shear modulus": 13.1, "elastic constant C₁₁": 55.9, "elastic constant C₁₂": 43.2, "elastic constant C₄₄": 21.0}, "minus_measured": {"bulk modulus": 2.7, "isotropic shear modulus": 1.8, "elastic constant C₁₁": 6.4, "elastic constant C₁₂": 0.9, "elastic constant C₄₄": 6.1}}, {"method": "vdW-DF2", "program": "VASP 6.6.1", "structure_from": "vdW-DF2", "calculation": "small strains", "values": {"bulk modulus": 31.5, "isotropic shear modulus": 8.37, "elastic constant C₁₁": 37.9, "elastic constant C₁₂": 28.4, "elastic constant C₄₄": 12.2}, "minus_measured": {"bulk modulus": -13.2, "isotropic shear modulus": -2.93, "elastic constant C₁₁": -11.6, "elastic constant C₁₂": -13.9, "elastic constant C₄₄": -2.7}}, {"method": "vdW-DF3-opt2", "program": "VASP 6.6.1", "structure_from": "vdW-DF3-opt2", "calculation": "small strains", "values": {"bulk modulus": 43.8, "isotropic shear modulus": 12.0, "elastic constant C₁₁": 51.9, "elastic constant C₁₂": 39.8, "elastic constant C₄₄": 19.1}, "minus_measured": {"bulk modulus": -0.9, "isotropic shear modulus": 0.7, "elastic constant C₁₁": 2.4, "elastic constant C₁₂": -2.5, "elastic constant C₄₄": 4.2}}], "meta-GGAs": [{"method": "LAK", "program": "VASP 6.6.1", "structure_from": "LAK", "calculation": "small strains", "values": {"bulk modulus": 31.9, "isotropic shear modulus": 9.22, "elastic constant C₁₁": 39.0, "elastic constant C₁₂": 28.4, "elastic constant C₄₄": 13.4}, "minus_measured": {"bulk modulus": -12.8, "isotropic shear modulus": -2.08, "elastic constant C₁₁": -10.5, "elastic constant C₁₂": -13.9, "elastic constant C₄₄": -1.5}}, {"method": "MS2", "program": "VASP 6.6.1", "structure_from": "MS2", "calculation": "small strains", "values": {"bulk modulus": 49.9, "isotropic shear modulus": 13.0, "elastic constant C₁₁": 58.6, "elastic constant C₁₂": 45.5, "elastic constant C₄₄": 20.7}, "minus_measured": {"bulk modulus": 5.2, "isotropic shear modulus": 1.7, "elastic constant C₁₁": 9.1, "elastic constant C₁₂": 3.2, "elastic constant C₄₄": 5.8}}, {"method": "OFR2", "program": "VASP 6.6.1", "structure_from": "OFR2", "calculation": "small strains", "values": {"bulk modulus": 49.9, "isotropic shear modulus": 11.7, "elastic constant C₁₁": 57.5, "elastic constant C₁₂": 46.1, "elastic constant C₄₄": 18.9}, "minus_measured": {"bulk modulus": 5.2, "isotropic shear modulus": 0.4, "elastic constant C₁₁": 8.0, "elastic constant C₁₂": 3.8, "elastic constant C₄₄": 4.0}}, {"method": "revTPSS", "program": "VASP 6.6.1", "structure_from": "revTPSS", "calculation": "small strains", "values": {"bulk modulus": 47.4, "isotropic shear modulus": 13.9, "elastic constant C₁₁": 56.7, "elastic constant C₁₂": 42.8, "elastic constant C₄₄": 22.2}, "minus_measured": {"bulk modulus": 2.7, "isotropic shear modulus": 2.6, "elastic constant C₁₁": 7.2, "elastic constant C₁₂": 0.5, "elastic constant C₄₄": 7.3}}, {"method": "r²SCAN", "program": "our DFT code", "structure_from": "r²SCAN", "calculation": "small strains", "values": {"bulk modulus": 44.3, "isotropic shear modulus": 10.8, "elastic constant C₁₁": 51.5, "elastic constant C₁₂": 40.8, "elastic constant C₄₄": 17.2}, "minus_measured": {"bulk modulus": -0.4, "isotropic shear modulus": -0.5, "elastic constant C₁₁": 2.0, "elastic constant C₁₂": -1.5, "elastic constant C₄₄": 2.3}, "vCPU_hours": 0.049, "longest_run": "Our DFT code, r²SCAN relaxation in a fixed cell for the elastic constants (1 atom, 23×23×23 k-mesh, 1 step): 7 s on 16 vCPUs (AMD EPYC)"}, {"method": "r²SCAN", "program": "VASP 6.6.1", "structure_from": "r²SCAN", "calculation": "small strains", "values": {"bulk modulus": 44.8, "isotropic shear modulus": 10.9, "elastic constant C₁₁": 51.9, "elastic constant C₁₂": 41.2, "elastic constant C₄₄": 17.4}, "minus_measured": {"bulk modulus": 0.1, "isotropic shear modulus": -0.4, "elastic constant C₁₁": 2.4, "elastic constant C₁₂": -1.1, "elastic constant C₄₄": 2.5}}, {"method": "r²SCAN+D3", "program": "our DFT code", "structure_from": "r²SCAN+D3", "calculation": "small strains", "values": {"bulk modulus": 47.2, "isotropic shear modulus": 11.7, "elastic constant C₁₁": 54.7, "elastic constant C₁₂": 43.5, "elastic constant C₄₄": 19.0}, "minus_measured": {"bulk modulus": 2.5, "isotropic shear modulus": 0.4, "elastic constant C₁₁": 5.2, "elastic constant C₁₂": 1.2, "elastic constant C₄₄": 4.1}, "vCPU_hours": 0.071, "longest_run": "Our DFT code, r²SCAN+D3 relaxation in a fixed cell for the elastic constants (1 atom, 23×23×23 k-mesh, 1 step): 10 s on 16 vCPUs (Intel Xeon)"}, {"method": "r²SCAN+D4", "program": "our DFT code", "structure_from": "r²SCAN+D4", "calculation": "small strains", "values": {"bulk modulus": 46.3, "isotropic shear modulus": 11.4, "elastic constant C₁₁": 53.6, "elastic constant C₁₂": 42.6, "elastic constant C₄₄": 18.3}, "minus_measured": {"bulk modulus": 1.6, "isotropic shear modulus": 0.1, "elastic constant C₁₁": 4.1, "elastic constant C₁₂": 0.3, "elastic constant C₄₄": 3.4}, "vCPU_hours": 0.059, "longest_run": "Our DFT code, r²SCAN+D4 relaxation in a fixed cell for the elastic constants (1 atom, 23×23×23 k-mesh, 1 step): 6 s on 16 vCPUs (AMD EPYC)"}, {"method": "r²SCAN+rVV10", "program": "our DFT code", "structure_from": "r²SCAN+rVV10", "calculation": "small strains", "values": {"bulk modulus": 47.8, "isotropic shear modulus": 11.7, "elastic constant C₁₁": 55.2, "elastic constant C₁₂": 44.1, "elastic constant C₄₄": 19.1}, "minus_measured": {"bulk modulus": 3.1, "isotropic shear modulus": 0.4, "elastic constant C₁₁": 5.7, "elastic constant C₁₂": 1.8, "elastic constant C₄₄": 4.2}, "vCPU_hours": 0.044, "longest_run": "Our DFT code, r²SCAN+rVV10 relaxation in a fixed cell for the elastic constants (1 atom, 23×23×23 k-mesh, 1 step): 5 s on 16 vCPUs (AMD EPYC)"}, {"method": "r²SCAN, Reuss's bound at 300 K", "program": "Our DFT code; the learned potential PET-OMAD; the learned potential PET-MAD; the learned potential PET-OMat", "structure_from": "r²SCAN", "calculation": "quasi-harmonic phonons", "notes": ["Learned potentials only chose its wavevectors and screened its stability."], "values": {"bulk modulus": 39.4}, "details": {"bulk modulus": "and 44.3 at 0 K without vibrations"}, "minus_measured": {"bulk modulus": -5.3}, "vCPU_hours": 0.44, "longest_run": "Our DFT code, r²SCAN single point (6 atoms, 160 k-points): 38 s on 4 vCPUs (Intel Xeon)"}, {"method": "SCAN", "program": "VASP 6.6.1", "structure_from": "SCAN", "calculation": "small strains", "values": {"bulk modulus": 45.7, "isotropic shear modulus": 11.3, "elastic constant C₁₁": 53.0, "elastic constant C₁₂": 42.0, "elastic constant C₄₄": 18.4}, "minus_measured": {"bulk modulus": 1.0, "isotropic shear modulus": 0.0, "elastic constant C₁₁": 3.5, "elastic constant C₁₂": -0.3, "elastic constant C₄₄": 3.5}}], "hybrid functionals": [{"method": "B3LYP", "program": "our DFT code", "structure_from": "B3LYP", "calculation": "small strains in a hybrid", "notes": ["Our DFT code strained the relaxed crystal in B3LYP. Its stresses are corrected for a coarse k-mesh by runs of r²SCAN.", "With unscreened exchange a metal's shear constants may be further off."], "caution": "Some of these results are doubtful; see the notes after them.", "values": {"bulk modulus": 38.1, "isotropic shear modulus": 9.49, "elastic constant C₁₁": 47.6, "elastic constant C₁₂": 33.4, "elastic constant C₄₄": 11.5}, "minus_measured": {"bulk modulus": -6.6, "isotropic shear modulus": -1.81, "elastic constant C₁₁": -1.9, "elastic constant C₁₂": -8.9, "elastic constant C₄₄": -3.4}, "vCPU_hours": 0.83, "longest_run": "Our DFT code, B3LYP relaxation in a fixed cell for the elastic constants (1 atom, 11×11×11 k-mesh, 1 step): 52 s on 16 vCPUs (Intel Xeon)", "notes_on_the_results": {"notes": ["With 2,000 k-points on the coarse mesh in place of 1,331, the bulk and shear moduli are 38.7 and 8.0 GPa, and single strains' stiffnesses move by up to 21%."]}}, {"method": "HSE06", "program": "our DFT code", "structure_from": "HSE06", "calculation": "small strains in HSE06", "notes": ["Our DFT code strained the relaxed crystal in HSE06. Its stresses are corrected for a coarse k-mesh by runs of r²SCAN."], "caution": "Some of these results are doubtful; see the notes after them.", "values": {"bulk modulus": 45.3, "isotropic shear modulus": 12.9, "elastic constant C₁₁": 54.4, "elastic constant C₁₂": 40.7, "elastic constant C₄₄": 19.7}, "minus_measured": {"bulk modulus": 0.6, "isotropic shear modulus": 1.6, "elastic constant C₁₁": 4.9, "elastic constant C₁₂": -1.6, "elastic constant C₄₄": 4.8}, "vCPU_hours": 1.1, "longest_run": "Our DFT code, HSE06 single point for the elastic constants (1 atom, 2,000 k-points): 73 s on 16 vCPUs (Intel Xeon)", "notes_on_the_results": {"notes": ["With 2,000 k-points on the coarse mesh in place of 1,331, the bulk and shear moduli are 45.2 and 11.4 GPa, and single strains' stiffnesses move by up to 13%."]}}, {"method": "HSE06+D3", "program": "our DFT code", "structure_from": "HSE06+D3", "calculation": "small strains in HSE06", "notes": ["Our DFT code strained the relaxed crystal in HSE06+D3. Its stresses are corrected for a coarse k-mesh by runs of r²SCAN+rVV10."], "caution": "Some of these results are doubtful; see the notes after them.", "values": {"bulk modulus": 55.3, "isotropic shear modulus": 13.0, "elastic constant C₁₁": 62.4, "elastic constant C₁₂": 51.7, "elastic constant C₄₄": 23.2}, "minus_measured": {"bulk modulus": 10.6, "isotropic shear modulus": 1.7, "elastic constant C₁₁": 12.9, "elastic constant C₁₂": 9.4, "elastic constant C₄₄": 8.3}, "vCPU_hours": 1.4, "longest_run": "Our DFT code, HSE06+D3 single point for the elastic constants (1 atom, 14×14×14 k-mesh): 83 s on 16 vCPUs (Intel Xeon)", "notes_on_the_results": {"notes": ["With 2,744 k-points on the coarse mesh in place of 1,728, the bulk and shear moduli are 55.4 and 15.7 GPa, and single strains' stiffnesses move by up to 46%."]}}, {"method": "HSEsol", "program": "our DFT code", "structure_from": "HSEsol", "calculation": "small strains in a hybrid", "notes": ["Our DFT code strained the relaxed crystal in HSEsol. Its stresses are corrected for a coarse k-mesh by runs of r²SCAN."], "caution": "Some of these results are doubtful; see the notes after them.", "values": {"bulk modulus": 51.0, "isotropic shear modulus": 14.3, "elastic constant C₁₁": 60.9, "elastic constant C₁₂": 46.1, "elastic constant C₄₄": 22.0}, "minus_measured": {"bulk modulus": 6.3, "isotropic shear modulus": 3.0, "elastic constant C₁₁": 11.4, "elastic constant C₁₂": 3.8, "elastic constant C₄₄": 7.1}, "vCPU_hours": 0.76, "longest_run": "Our DFT code, HSEsol single point for the elastic constants (1 atom, 2,000 k-points): 55 s on 16 vCPUs (AMD EPYC)", "notes_on_the_results": {"notes": ["With 2,000 k-points on the coarse mesh in place of 1,331, the bulk and shear moduli are 50.8 and 12.4 GPa, and single strains' stiffnesses move by up to 14%."]}}, {"method": "PBE0", "program": "our DFT code", "structure_from": "PBE0", "calculation": "small strains in a hybrid", "caution": "Some of these results are doubtful; see the notes after them.", "values": {"bulk modulus": 45.1}, "minus_measured": {"bulk modulus": 0.4}, "vCPU_hours": 0.91, "longest_run": "Our DFT code, PBE0 single point for the elastic constants (1 atom, 2,000 k-points): 57 s on 16 vCPUs (AMD EPYC)", "notes_on_the_results": {"notes": ["The stiffness against some strain depends too strongly on the k-mesh.", "With 2,000 k-points on the coarse mesh in place of 1,331, the bulk and shear moduli are 45.3 and 4.3 GPa, and single strains' stiffnesses move by up to 85%."]}}, {"method": "r²SCANh", "program": "our DFT code", "structure_from": "r²SCANh", "calculation": "small strains in a hybrid", "caution": "Some of these results are doubtful; see the notes after them.", "values": {"bulk modulus": 46.1}, "minus_measured": {"bulk modulus": 1.4}, "vCPU_hours": 1.6, "longest_run": "Our DFT code, r²SCANh single point for the elastic constants (1 atom, 2,000 k-points): 2.5 min on 16 vCPUs (Intel Xeon)", "notes_on_the_results": {"notes": ["The stiffness against some strain depends too strongly on the k-mesh.", "With 2,000 k-points on the coarse mesh in place of 1,331, the bulk and shear moduli are 46.1 and 8.3 GPa, and single strains' stiffnesses move by up to 51%."]}}], "the RPA": [{"method": "RPA", "program": "our DFT code", "structure_from": "r²SCAN", "calculation": "the RPA on the bulk modulus", "uncertainty_of_the_calculation": {"bulk modulus": 3.2}, "values": {"bulk modulus": 51.6}, "minus_measured": {"bulk modulus": 6.9}, "vCPU_hours": 40, "longest_run": "Our DFT code, RPA@r²SCAN total energy at reduced cutoffs with its ground state (1 atom, 8×8×8 k-mesh, 66 empty bands, 200 eV response cutoff): 25 min on 16 vCPUs (AMD EPYC)"}]}, "without_a_value": [{"methods": ["AFQMC on the volume, on r²SCAN in our DFT code"], "why": "Our set-up doesn't run it: As it's set up here, AFQMC walks closed shells at one k-point, so it takes only an insulator without moments, and this crystal isn't one."}, {"methods": ["small strains in a hybrid, on r²SCAN0 in our DFT code"], "why": "It ran, and gave no value of this that we count. Its report says: There are no reliable elastic constants in r²SCAN0. The stiffness against some strain depends too strongly on the k-mesh."}], "notes_on_the_results": {"notes_on_several_methods": [{"methods": ["B3LYP", "HSE06", "HSE06+D3", "HSEsol"], "note": "r²SCAN has next to no gap there, so that correction is rough."}]}}